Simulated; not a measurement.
{"formula": "BaTi5O11", "space_group": "P2_1/c", "property": "cell", "units": {"volume": "Å³ per atom", "a": "Å", "b": "Å", "c": "Å", "β": "degrees"}, "notes": ["The measured volume is a single paper's, mostly at room temperature, and other papers' can differ from it by 1 or 2%.", "A calculated cell leaves out zero-point and thermal expansion, unless its method names them.", "The starting structure is a measured one from the Crystallography Open Database, with 68 atoms in the primitive cell.", "The measured cell has been carried to the calculated one's setting, which needn't be its paper's.", "A method without structure_from relaxed the crystal itself. Its time sums all of its runs on this crystal, with any search of magnetic orders. A method with structure_from starts from that ground state, whose runs its time leaves out, and so does one with relaxed_again_from, which then relaxes the crystal by its own method. Runs on elements and free atoms, which many crystals share, are mostly left out too. Machines differ, so like runs' times can differ severalfold. K-points are counted before symmetry."], "measured": [{"quantity": "volume", "value": 11.77, "conditions": "at an unlisted temperature", "source": "Tillmanns, Acta Crystallographica B 25, 1444, 1969; COD 2107200"}, {"quantity": "a", "value": 7.52, "conditions": "at an unlisted temperature", "source": "Tillmanns, Acta Crystallographica B 25, 1444, 1969; COD 2107200"}, {"quantity": "b", "value": 14.02, "conditions": "at an unlisted temperature", "source": "Tillmanns, Acta Crystallographica B 25, 1444, 1969; COD 2107200"}, {"quantity": "c", "value": 9.933, "conditions": "at an unlisted temperature", "source": "Tillmanns, Acta Crystallographica B 25, 1444, 1969; COD 2107200"}, {"quantity": "β", "value": 130.18, "conditions": "at an unlisted temperature", "source": "Tillmanns, Acta Crystallographica B 25, 1444, 1969; COD 2107200"}], "calculated": {"the local density approximation": [{"method": "LDA", "program": "dft", "values": {"volume": 11.34, "a": 7.438, "b": 13.88, "c": 9.786, "β": 130.24}, "minus_measured": {"volume": -0.43, "a": -0.082, "b": -0.14, "c": -0.147, "β": 0.06}, "volume_above_measured_percent": -3.6, "vCPU_hours": 0.59, "longest_run": "LDA single point with band energies (68 atoms, 12 k-points, bands at 47 k-points): 53 s on 16 vCPUs (AMD EPYC)"}], "GGAs": [{"method": "BLYP", "program": "dft", "values": {"volume": 12.62, "a": 7.709, "b": 14.385, "c": 10.154, "β": 130.34}, "minus_measured": {"volume": 0.85, "a": 0.189, "b": 0.365, "c": 0.221, "β": 0.16}, "volume_above_measured_percent": 7.3, "vCPU_hours": 0.72, "longest_run": "BLYP single point with band energies (68 atoms, 12 k-points, bands at 76 k-points): 53 s on 16 vCPUs (AMD EPYC)"}, {"method": "PBE", "program": "dft", "values": {"volume": 12.17, "a": 7.615, "b": 14.215, "c": 10.032, "β": 130.35}, "minus_measured": {"volume": 0.4, "a": 0.095, "b": 0.195, "c": 0.099, "β": 0.17}, "volume_above_measured_percent": 3.4, "vCPU_hours": 0.63, "longest_run": "PBE single point with band energies (68 atoms, 12 k-points, bands at 28 k-points): 37 s on 16 vCPUs (AMD EPYC)"}, {"method": "PBEsol", "program": "dft", "values": {"volume": 11.69, "a": 7.513, "b": 14.024, "c": 9.895, "β": 130.3}, "minus_measured": {"volume": -0.08, "a": -0.007, "b": 0.004, "c": -0.038, "β": 0.12}, "volume_above_measured_percent": -0.6, "vCPU_hours": 0.68, "longest_run": "PBEsol single point with band energies (68 atoms, 12 k-points, bands at 46 k-points): 38 s on 16 vCPUs (AMD EPYC)"}, {"method": "revPBE", "program": "dft", "values": {"volume": 12.49, "a": 7.677, "b": 14.344, "c": 10.109, "β": 130.3}, "minus_measured": {"volume": 0.72, "a": 0.157, "b": 0.324, "c": 0.176, "β": 0.12}, "volume_above_measured_percent": 6.1, "vCPU_hours": 0.83, "longest_run": "revPBE single point with band energies (68 atoms, 12 k-points, bands at 74 k-points): 74 s on 16 vCPUs (AMD EPYC)"}, {"method": "RPBE", "program": "dft", "values": {"volume": 12.62, "a": 7.707, "b": 14.394, "c": 10.139, "β": 130.27}, "minus_measured": {"volume": 0.85, "a": 0.187, "b": 0.374, "c": 0.206, "β": 0.09}, "volume_above_measured_percent": 7.3, "vCPU_hours": 0.78, "longest_run": "RPBE single point with band energies (68 atoms, 12 k-points, bands at 76 k-points): 67 s on 16 vCPUs (AMD EPYC)"}], "GGAs with dispersion forces": [{"method": "PBE+D3", "program": "dft", "values": {"volume": 11.86, "a": 7.551, "b": 14.088, "c": 9.937, "β": 130.28}, "minus_measured": {"volume": 0.09, "a": 0.031, "b": 0.068, "c": 0.004, "β": 0.1}, "volume_above_measured_percent": 0.8, "vCPU_hours": 0.71, "longest_run": "PBE+D3 single point with band energies (68 atoms, 12 k-points, bands at 46 k-points): 56 s on 16 vCPUs (AMD EPYC)"}, {"method": "revPBE+D3", "program": "dft", "values": {"volume": 11.84, "a": 7.547, "b": 14.082, "c": 9.925, "β": 130.24}, "minus_measured": {"volume": 0.07, "a": 0.027, "b": 0.062, "c": -0.008, "β": 0.06}, "volume_above_measured_percent": 0.6, "vCPU_hours": 0.7, "longest_run": "revPBE+D3 single point with band energies (68 atoms, 12 k-points, bands at 46 k-points): 54 s on 16 vCPUs (AMD EPYC)"}], "meta-GGAs": [{"method": "r²SCAN", "program": "dft", "values": {"volume": 11.86, "a": 7.545, "b": 14.091, "c": 9.939, "β": 130.28}, "minus_measured": {"volume": 0.09, "a": 0.025, "b": 0.071, "c": 0.006, "β": 0.1}, "volume_above_measured_percent": 0.8, "vCPU_hours": 0.7, "longest_run": "r²SCAN single point with band energies (68 atoms, 12 k-points, bands at 46 k-points): 48 s on 16 vCPUs (AMD EPYC)"}, {"method": "r²SCAN+D3", "program": "dft", "values": {"volume": 11.73, "a": 7.519, "b": 14.037, "c": 9.898, "β": 130.24}, "minus_measured": {"volume": -0.04, "a": -0.001, "b": 0.017, "c": -0.035, "β": 0.06}, "volume_above_measured_percent": -0.3, "vCPU_hours": 0.61, "longest_run": "r²SCAN+D3 single point with band energies (68 atoms, 12 k-points, bands at 5 k-points): 32 s on 16 vCPUs (Intel Xeon)"}, {"method": "r²SCAN+D4", "program": "dft", "values": {"volume": 11.77, "a": 7.527, "b": 14.054, "c": 9.913, "β": 130.26}, "minus_measured": {"volume": 0.0, "a": 0.007, "b": 0.034, "c": -0.02, "β": 0.08}, "volume_above_measured_percent": 0.0, "vCPU_hours": 0.74, "longest_run": "r²SCAN+D4 single point (68 atoms, 48 k-points): 43 s on 16 vCPUs (AMD EPYC)"}, {"method": "r²SCAN+rVV10", "program": "dft", "values": {"volume": 11.73, "a": 7.52, "b": 14.039, "c": 9.898, "β": 130.23}, "minus_measured": {"volume": -0.04, "a": 0.0, "b": 0.019, "c": -0.035, "β": 0.05}, "volume_above_measured_percent": -0.3, "vCPU_hours": 0.65, "longest_run": "r²SCAN+rVV10 single point with band energies (68 atoms, 12 k-points, bands at 46 k-points): 57 s on 16 vCPUs (AMD EPYC)"}], "hybrid functionals": [{"method": "B3LYP", "program": "dft", "values": {"volume": 12.16, "a": 7.607, "b": 14.206, "c": 10.041, "β": 130.35}, "minus_measured": {"volume": 0.39, "a": 0.087, "b": 0.186, "c": 0.108, "β": 0.17}, "volume_above_measured_percent": 3.4, "vCPU_hours": 1.8, "longest_run": "B3LYP relaxation (68 atoms, 4 k-points, 8 steps): 2.5 min on 16 vCPUs (AMD EPYC)"}, {"method": "HSE06", "program": "dft", "values": {"volume": 11.79, "a": 7.527, "b": 14.06, "c": 9.937, "β": 130.31}, "minus_measured": {"volume": 0.02, "a": 0.007, "b": 0.04, "c": 0.004, "β": 0.13}, "volume_above_measured_percent": 0.2, "vCPU_hours": 1.7, "longest_run": "HSE06 relaxation (68 atoms, 4 k-points, 6 steps): 1.7 min on 16 vCPUs (AMD EPYC)"}, {"method": "HSE06+D3", "program": "dft", "values": {"volume": 11.46, "a": 7.46, "b": 13.921, "c": 9.828, "β": 130.21}, "minus_measured": {"volume": -0.31, "a": -0.06, "b": -0.099, "c": -0.105, "β": 0.03}, "volume_above_measured_percent": -2.6, "vCPU_hours": 1.5, "longest_run": "HSE06+D3 relaxation (68 atoms, 4 k-points, 7 steps): 2.1 min on 16 vCPUs (AMD EPYC)"}, {"method": "HSEsol", "program": "dft", "values": {"volume": 11.5, "a": 7.464, "b": 13.938, "c": 9.844, "β": 130.25}, "minus_measured": {"volume": -0.27, "a": -0.056, "b": -0.082, "c": -0.089, "β": 0.07}, "volume_above_measured_percent": -2.3, "vCPU_hours": 13, "longest_run": "HSEsol relaxation (68 atoms, 4 k-points, 9 steps): 38 min on 16 vCPUs (AMD EPYC)"}, {"method": "PBE0", "program": "dft", "values": {"volume": 11.78, "a": 7.526, "b": 14.056, "c": 9.933, "β": 130.31}, "minus_measured": {"volume": 0.01, "a": 0.006, "b": 0.036, "c": 0.0, "β": 0.13}, "volume_above_measured_percent": 0.1, "vCPU_hours": 1.9, "longest_run": "PBE0 relaxation (68 atoms, 4 k-points, 6 steps): 2.1 min on 16 vCPUs (AMD EPYC)"}, {"method": "r²SCAN0", "program": "dft", "values": {"volume": 11.64, "a": 7.495, "b": 13.997, "c": 9.887, "β": 130.26}, "minus_measured": {"volume": -0.13, "a": -0.025, "b": -0.023, "c": -0.046, "β": 0.08}, "volume_above_measured_percent": -1.1, "vCPU_hours": 2.1, "longest_run": "r²SCAN0 relaxation (68 atoms, 4 k-points, 6 steps): 2.1 min on 16 vCPUs (AMD EPYC)"}, {"method": "r²SCANh", "program": "dft", "values": {"volume": 11.77, "a": 7.524, "b": 14.052, "c": 9.917, "β": 130.27}, "minus_measured": {"volume": 0.0, "a": 0.004, "b": 0.032, "c": -0.016, "β": 0.09}, "volume_above_measured_percent": 0.0, "vCPU_hours": 2.2, "longest_run": "r²SCAN single point with band energies (68 atoms, 12 k-points, bands at 46 k-points): 2.2 min on 16 vCPUs (Intel Xeon)"}]}}